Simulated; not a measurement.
{"formula": "La3CuGeSe7", "space_group": "P6_3", "property": "cell", "units": {"volume": "Å³ per atom", "a": "Å", "c": "Å"}, "notes": ["The measured volume is a single paper's, mostly at room temperature, and other papers' can differ from it by 1 or 2%.", "A calculated cell leaves out zero-point and thermal expansion, unless its method names them.", "The starting structure is a measured one from the Crystallography Open Database, with 24 atoms in the primitive cell.", "A method without structure_from relaxed the crystal itself. Its time sums all of its runs on this crystal, with any search of magnetic orders. A method with structure_from starts from that ground state, whose runs its time leaves out, and so does one with relaxed_again_from, which then relaxes the crystal by its own method. Runs on elements and free atoms, which many crystals share, are mostly left out too. Machines differ, so like runs' times can differ severalfold. K-points are counted before symmetry."], "measured": [{"quantity": "volume", "value": 25.46, "conditions": "at an unlisted temperature", "source": "Journal of Alloys and Compounds 335, 5, 2002; COD 1531982"}, {"quantity": "a", "value": 10.725, "conditions": "at an unlisted temperature", "source": "Journal of Alloys and Compounds 335, 5, 2002; COD 1531982"}, {"quantity": "c", "value": 6.133, "conditions": "at an unlisted temperature", "source": "Journal of Alloys and Compounds 335, 5, 2002; COD 1531982"}], "calculated": {"the local density approximation": [{"method": "LDA", "program": "our DFT code", "values": {"volume": 24.13, "a": 10.535, "c": 6.026}, "minus_measured": {"volume": -1.33, "a": -0.19, "c": -0.107}, "volume_above_measured_percent": -5.2, "vCPU_hours": 0.73, "longest_run": "Our DFT code, LDA single point (24 atoms, 36 k-points, spin-polarised): 2.1 min on 4 vCPUs (Intel Xeon)"}], "GGAs": [{"method": "AM05", "program": "VASP 6.6.1", "values": {"volume": 25.03, "a": 10.665, "c": 6.1}, "minus_measured": {"volume": -0.43, "a": -0.06, "c": -0.033}, "volume_above_measured_percent": -1.7}, {"method": "BLYP", "program": "our DFT code", "values": {"volume": 28.08, "a": 11.003, "c": 6.427}, "minus_measured": {"volume": 2.62, "a": 0.278, "c": 0.294}, "volume_above_measured_percent": 10.3, "vCPU_hours": 0.65, "longest_run": "Our DFT code, BLYP single point (24 atoms, 36 k-points, spin-polarised): 1.9 min on 4 vCPUs (Intel Xeon)"}, {"method": "PBE", "program": "VASP 6.6.1", "values": {"volume": 26.17, "a": 10.804, "c": 6.214}, "minus_measured": {"volume": 0.71, "a": 0.079, "c": 0.081}, "volume_above_measured_percent": 2.8}, {"method": "PBE", "program": "our DFT code", "values": {"volume": 26.17, "a": 10.805, "c": 6.211}, "minus_measured": {"volume": 0.71, "a": 0.08, "c": 0.078}, "volume_above_measured_percent": 2.8, "vCPU_hours": 0.57, "longest_run": "Our DFT code, PBE single point (24 atoms, 36 k-points, spin-polarised): 1.9 min on 4 vCPUs (Intel Xeon)"}, {"method": "PBEsol", "program": "our DFT code", "values": {"volume": 24.8, "a": 10.628, "c": 6.084}, "minus_measured": {"volume": -0.66, "a": -0.097, "c": -0.049}, "volume_above_measured_percent": -2.6, "vCPU_hours": 0.76, "longest_run": "Our DFT code, PBEsol single point (24 atoms, 36 k-points, spin-polarised): 1.9 min on 4 vCPUs (Intel Xeon)"}, {"method": "PBEsol", "program": "VASP 6.6.1", "values": {"volume": 24.8, "a": 10.631, "c": 6.08}, "minus_measured": {"volume": -0.66, "a": -0.094, "c": -0.053}, "volume_above_measured_percent": -2.6}, {"method": "revPBE", "program": "our DFT code", "values": {"volume": 26.87, "a": 10.891, "c": 6.279}, "minus_measured": {"volume": 1.41, "a": 0.166, "c": 0.146}, "volume_above_measured_percent": 5.6, "vCPU_hours": 0.7, "longest_run": "Our DFT code, revPBE single point (24 atoms, 36 k-points, spin-polarised): 2.2 min on 4 vCPUs (Intel Xeon)"}, {"method": "RPBE", "program": "our DFT code", "values": {"volume": 27.16, "a": 10.923, "c": 6.309}, "minus_measured": {"volume": 1.7, "a": 0.198, "c": 0.176}, "volume_above_measured_percent": 6.7, "vCPU_hours": 0.65, "longest_run": "Our DFT code, RPBE single point (24 atoms, 36 k-points, spin-polarised): 1.9 min on 4 vCPUs (Intel Xeon)"}], "GGAs with dispersion forces": [{"method": "BEEF-vdW", "program": "VASP 6.6.1", "values": {"volume": 26.63, "a": 10.847, "c": 6.273}, "minus_measured": {"volume": 1.17, "a": 0.122, "c": 0.14}, "volume_above_measured_percent": 4.6}, {"method": "optB86b-vdW", "program": "VASP 6.6.1", "values": {"volume": 25.39, "a": 10.701, "c": 6.145}, "minus_measured": {"volume": -0.07, "a": -0.024, "c": 0.012}, "volume_above_measured_percent": -0.3}, {"method": "optB88-vdW", "program": "VASP 6.6.1", "values": {"volume": 25.92, "a": 10.769, "c": 6.194}, "minus_measured": {"volume": 0.46, "a": 0.044, "c": 0.061}, "volume_above_measured_percent": 1.8}, {"method": "PBE+D3", "program": "our DFT code", "values": {"volume": 24.97, "a": 10.643, "c": 6.11}, "minus_measured": {"volume": -0.49, "a": -0.082, "c": -0.023}, "volume_above_measured_percent": -1.9, "vCPU_hours": 0.69, "longest_run": "Our DFT code, PBE+D3 single point (24 atoms, 36 k-points, spin-polarised): 1.9 min on 4 vCPUs (Intel Xeon)"}, {"method": "rev-vdW-DF2", "program": "VASP 6.6.1", "values": {"volume": 25.42, "a": 10.704, "c": 6.148}, "minus_measured": {"volume": -0.04, "a": -0.021, "c": 0.015}, "volume_above_measured_percent": -0.1}, {"method": "revPBE+D3", "program": "our DFT code", "values": {"volume": 24.56, "a": 10.578, "c": 6.084}, "minus_measured": {"volume": -0.9, "a": -0.147, "c": -0.049}, "volume_above_measured_percent": -3.5, "vCPU_hours": 0.59, "longest_run": "Our DFT code, revPBE+D3 single point (24 atoms, 36 k-points, spin-polarised): 2.2 min on 4 vCPUs (Intel Xeon)"}, {"method": "rVV10", "program": "VASP 6.6.1", "values": {"volume": 26.62, "a": 10.853, "c": 6.263}, "minus_measured": {"volume": 1.16, "a": 0.128, "c": 0.13}, "volume_above_measured_percent": 4.6}, {"method": "vdW-DF-cx", "program": "VASP 6.6.1", "values": {"volume": 24.96, "a": 10.647, "c": 6.103}, "minus_measured": {"volume": -0.5, "a": -0.078, "c": -0.03}, "volume_above_measured_percent": -1.9}, {"method": "vdW-DF2", "program": "VASP 6.6.1", "values": {"volume": 28.5, "a": 11.074, "c": 6.44}, "minus_measured": {"volume": 3.04, "a": 0.349, "c": 0.307}, "volume_above_measured_percent": 11.9}, {"method": "vdW-DF3-opt2", "program": "VASP 6.6.1", "values": {"volume": 25.31, "a": 10.693, "c": 6.134}, "minus_measured": {"volume": -0.15, "a": -0.032, "c": 0.001}, "volume_above_measured_percent": -0.6}], "meta-GGAs": [{"method": "LAK", "program": "VASP 6.6.1", "values": {"volume": 27.19, "a": 10.911, "c": 6.33}, "minus_measured": {"volume": 1.73, "a": 0.186, "c": 0.197}, "volume_above_measured_percent": 6.8}, {"method": "MS2", "program": "VASP 6.6.1", "values": {"volume": 25.52, "a": 10.724, "c": 6.15}, "minus_measured": {"volume": 0.06, "a": -0.001, "c": 0.017}, "volume_above_measured_percent": 0.3}, {"method": "revTPSS", "program": "VASP 6.6.1", "values": {"volume": 25.52, "a": 10.731, "c": 6.142}, "minus_measured": {"volume": 0.06, "a": 0.006, "c": 0.009}, "volume_above_measured_percent": 0.3}, {"method": "r²SCAN", "program": "our DFT code", "values": {"volume": 25.97, "a": 10.776, "c": 6.197}, "minus_measured": {"volume": 0.51, "a": 0.051, "c": 0.064}, "volume_above_measured_percent": 2.0, "vCPU_hours": 0.67, "longest_run": "Our DFT code, r²SCAN single point with band energies (24 atoms, 36 k-points, bands at 38 k-points): 65 s on 16 vCPUs (Intel Xeon)"}, {"method": "r²SCAN", "program": "VASP 6.6.1", "values": {"volume": 26.01, "a": 10.784, "c": 6.198}, "minus_measured": {"volume": 0.55, "a": 0.059, "c": 0.065}, "volume_above_measured_percent": 2.2}, {"method": "r²SCAN", "program": "ABINIT 10.8.3", "values": {"volume": 26.01, "a": 10.787, "c": 6.194}, "minus_measured": {"volume": 0.55, "a": 0.062, "c": 0.061}, "volume_above_measured_percent": 2.2}, {"method": "r²SCAN+D3", "program": "our DFT code", "values": {"volume": 25.44, "a": 10.709, "c": 6.148}, "minus_measured": {"volume": -0.02, "a": -0.016, "c": 0.015}, "volume_above_measured_percent": 0.0, "vCPU_hours": 0.81, "longest_run": "Our DFT code, r²SCAN+D3 single point (24 atoms, 36 k-points, spin-polarised): 60 s on 16 vCPUs (Intel Xeon)"}, {"method": "r²SCAN+D4", "program": "our DFT code", "values": {"volume": 25.63, "a": 10.733, "c": 6.164}, "minus_measured": {"volume": 0.17, "a": 0.008, "c": 0.031}, "volume_above_measured_percent": 0.7, "vCPU_hours": 0.52, "longest_run": "Our DFT code, r²SCAN+D4 single point with band energies (24 atoms, 36 k-points, bands at 38 k-points): 34 s on 16 vCPUs (AMD EPYC)"}, {"method": "r²SCAN+rVV10", "program": "our DFT code", "values": {"volume": 25.51, "a": 10.718, "c": 6.154}, "minus_measured": {"volume": 0.05, "a": -0.007, "c": 0.021}, "volume_above_measured_percent": 0.2, "vCPU_hours": 0.73, "longest_run": "Our DFT code, r²SCAN+rVV10 single point with band energies (24 atoms, 36 k-points, bands at 18 k-points): 3.0 min on 4 vCPUs (Intel Xeon Platinum 8259CL)"}, {"method": "SCAN", "program": "VASP 6.6.1", "values": {"volume": 25.73, "a": 10.739, "c": 6.184}, "minus_measured": {"volume": 0.27, "a": 0.014, "c": 0.051}, "volume_above_measured_percent": 1.1}], "hybrid functionals": [{"method": "B3LYP", "program": "our DFT code", "values": {"volume": 27.34, "a": 10.945, "c": 6.325}, "minus_measured": {"volume": 1.88, "a": 0.22, "c": 0.192}, "volume_above_measured_percent": 7.4, "vCPU_hours": 2.8, "longest_run": "Our DFT code, B3LYP relaxation (24 atoms, 12 k-points, 6 steps): 4.9 min on 16 vCPUs (Intel Xeon)"}, {"method": "HSE06", "program": "our DFT code", "values": {"volume": 25.8, "a": 10.772, "c": 6.162}, "minus_measured": {"volume": 0.34, "a": 0.047, "c": 0.029}, "volume_above_measured_percent": 1.4, "vCPU_hours": 2.0, "longest_run": "Our DFT code, HSE06 relaxation (24 atoms, 12 k-points, 5 steps): 2.5 min on 16 vCPUs (AMD EPYC)"}, {"method": "HSE06+D3", "program": "our DFT code", "values": {"volume": 24.34, "a": 10.567, "c": 6.041}, "minus_measured": {"volume": -1.12, "a": -0.158, "c": -0.092}, "volume_above_measured_percent": -4.4, "vCPU_hours": 2.2, "longest_run": "Our DFT code, r²SCAN+rVV10 single point (24 atoms, 96 k-points): 2.5 min on 4 vCPUs (Intel Xeon Platinum 8259CL)"}, {"method": "HSEsol", "program": "our DFT code", "values": {"volume": 24.95, "a": 10.66, "c": 6.084}, "minus_measured": {"volume": -0.51, "a": -0.065, "c": -0.049}, "volume_above_measured_percent": -2.0, "vCPU_hours": 7.8, "longest_run": "Our DFT code, HSEsol relaxation (24 atoms, 12 k-points, 7 steps): 15 min on 16 vCPUs (Intel Xeon 6975P-C)"}, {"method": "PBE0", "program": "our DFT code", "values": {"volume": 25.8, "a": 10.77, "c": 6.164}, "minus_measured": {"volume": 0.34, "a": 0.045, "c": 0.031}, "volume_above_measured_percent": 1.4, "vCPU_hours": 2.8, "longest_run": "Our DFT code, PBE0 single point with band energies (24 atoms, 36 k-points, bands at 5 k-points): 2.9 min on 32 vCPUs (AMD EPYC)"}, {"method": "r²SCAN0", "program": "our DFT code", "values": {"volume": 25.8, "a": 10.769, "c": 6.166}, "minus_measured": {"volume": 0.34, "a": 0.044, "c": 0.033}, "volume_above_measured_percent": 1.4, "vCPU_hours": 2.0, "longest_run": "Our DFT code, r²SCAN0 relaxation (24 atoms, 12 k-points, 5 steps): 1.7 min on 16 vCPUs (AMD EPYC)"}, {"method": "r²SCANh", "program": "our DFT code", "values": {"volume": 25.88, "a": 10.772, "c": 6.18}, "minus_measured": {"volume": 0.42, "a": 0.047, "c": 0.047}, "volume_above_measured_percent": 1.7, "vCPU_hours": 1.6, "longest_run": "Our DFT code, r²SCANh single point with band energies (24 atoms, 36 k-points, bands at 5 k-points): 81 s on 32 vCPUs (AMD EPYC)"}]}, "without_a_value": [{"methods": ["r²SCAN-L in VASP"], "why": "Our set-up doesn't run it."}, {"methods": ["OFR2 in VASP"], "why": "Our set-up doesn't run it."}]}